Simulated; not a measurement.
{"formula": "CaAl2", "space_group": "Fd-3m", "property": "cell", "units": {"volume": "Å³ per atom", "a": "Å"}, "notes": ["The measured volume is a single paper's, mostly at room temperature, and other papers' can differ from it by 1 or 2%.", "A calculated cell leaves out zero-point and thermal expansion, unless its method names them.", "The starting structure is a measured one from the Crystallography Open Database, with 6 atoms in the primitive cell.", "A method without structure_from relaxed the crystal itself. Its time sums all of its runs on this crystal, with any search of magnetic orders. A method with structure_from starts from that ground state, whose runs its time leaves out, and so does one with relaxed_again_from, which then relaxes the crystal by its own method. Runs on elements and free atoms, which many crystals share, are mostly left out too. Machines differ, so like runs' times can differ severalfold. K-points are counted before symmetry."], "measured": [{"quantity": "volume", "value": 21.49, "conditions": "at an unlisted temperature", "source": "Zeitschrift für Kristallographie 100, 540, 1939; COD 1010450", "remark": "Cells that old were often given in kX units, and so may be 0.2% too short."}, {"quantity": "a", "value": 8.02, "conditions": "at an unlisted temperature", "source": "Zeitschrift für Kristallographie 100, 540, 1939; COD 1010450"}], "calculated": {"learned potentials": [{"method": "MACE-MPA-0 (a learned potential that was trained on PBE), at its own relaxed structure and not DFT's", "program": "UPET 0.3.1; MACE 0.3.16; ASE 3.30", "calculation": "a look by learned potentials", "values": {"volume": 21.17}, "minus_measured": {"volume": -0.32}, "vCPU_hours": 0.48, "longest_run": "The learned potentials MACE-MPA-0, PET-MAD, PET-OMat and PET-OMATPES, relaxation in each (1 atom): 37 s on 4 vCPUs (AMD EPYC)", "time_is_shared_with": ["PET-MAD", "PET-OMATPES", "PET-OMat"]}, {"method": "PET-MAD (a learned potential that was trained on r²SCAN), at its own relaxed structure and not DFT's", "program": "UPET 0.3.1; MACE 0.3.16; ASE 3.30", "calculation": "a look by learned potentials", "values": {"volume": 21.3}, "minus_measured": {"volume": -0.19}, "vCPU_hours": 0.48, "longest_run": "The learned potentials MACE-MPA-0, PET-MAD, PET-OMat and PET-OMATPES, relaxation in each (1 atom): 37 s on 4 vCPUs (AMD EPYC)", "time_is_shared_with": ["PET-OMATPES", "PET-OMat", "MACE-MPA-0"]}, {"method": "PET-OMat (a learned potential that was trained on PBE), at its own relaxed structure and not DFT's", "program": "UPET 0.3.1; MACE 0.3.16; ASE 3.30", "calculation": "a look by learned potentials", "values": {"volume": 21.47}, "minus_measured": {"volume": -0.02}, "vCPU_hours": 0.48, "longest_run": "The learned potentials MACE-MPA-0, PET-MAD, PET-OMat and PET-OMATPES, relaxation in each (1 atom): 37 s on 4 vCPUs (AMD EPYC)", "time_is_shared_with": ["PET-MAD", "PET-OMATPES", "MACE-MPA-0"]}, {"method": "PET-OMATPES (a learned potential that was trained on r²SCAN), at its own relaxed structure and not DFT's", "program": "UPET 0.3.1; MACE 0.3.16; ASE 3.30", "calculation": "a look by learned potentials", "values": {"volume": 21.19}, "minus_measured": {"volume": -0.3}, "vCPU_hours": 0.48, "longest_run": "The learned potentials MACE-MPA-0, PET-MAD, PET-OMat and PET-OMATPES, relaxation in each (1 atom): 37 s on 4 vCPUs (AMD EPYC)", "time_is_shared_with": ["PET-MAD", "PET-OMat", "MACE-MPA-0"]}], "the local density approximation": [{"method": "LDA", "program": "our DFT code", "values": {"volume": 20.17, "a": 7.851}, "minus_measured": {"volume": -1.32, "a": -0.169}, "volume_above_measured_percent": -6.2, "vCPU_hours": 0.064, "longest_run": "Our DFT code, LDA single point (12 atoms, 256 k-points, spin-polarised, light settings): 13 s on 4 vCPUs (Intel Xeon)"}], "GGAs": [{"method": "AM05", "program": "VASP 6.6.1", "values": {"volume": 20.8, "a": 7.933}, "minus_measured": {"volume": -0.69, "a": -0.087}, "volume_above_measured_percent": -3.2}, {"method": "BLYP", "program": "our DFT code", "values": {"volume": 22.2, "a": 8.106}, "minus_measured": {"volume": 0.71, "a": 0.086}, "volume_above_measured_percent": 3.3, "vCPU_hours": 0.037, "longest_run": "Our DFT code, BLYP relaxation (6 atoms, 7×7×7 k-mesh, 4 steps): 6 s on 4 vCPUs (AMD EPYC)"}, {"method": "PBE", "program": "VASP 6.6.1", "values": {"volume": 21.37, "a": 8.005}, "minus_measured": {"volume": -0.12, "a": -0.015}, "volume_above_measured_percent": -0.6}, {"method": "PBE", "program": "our DFT code", "values": {"volume": 21.45, "a": 8.014}, "minus_measured": {"volume": -0.04, "a": -0.006}, "volume_above_measured_percent": -0.2, "vCPU_hours": 0.044, "longest_run": "Our DFT code, PBE single point (12 atoms, 108 k-points, spin-polarised, light settings): 8 s on 4 vCPUs (Intel Xeon)"}, {"method": "PBEsol", "program": "our DFT code", "values": {"volume": 20.87, "a": 7.942}, "minus_measured": {"volume": -0.62, "a": -0.078}, "volume_above_measured_percent": -2.9, "vCPU_hours": 0.057, "longest_run": "Our DFT code, PBEsol single point (12 atoms, 216 k-points, spin-polarised, light settings): 9 s on 4 vCPUs (AMD EPYC)"}, {"method": "PBEsol", "program": "VASP 6.6.1", "values": {"volume": 20.8, "a": 7.933}, "minus_measured": {"volume": -0.69, "a": -0.087}, "volume_above_measured_percent": -3.2}, {"method": "revPBE", "program": "our DFT code", "values": {"volume": 21.94, "a": 8.075}, "minus_measured": {"volume": 0.45, "a": 0.055}, "volume_above_measured_percent": 2.1, "vCPU_hours": 0.044, "longest_run": "Our DFT code, revPBE relaxation (6 atoms, 7×7×7 k-mesh, 4 steps): 8 s on 4 vCPUs (AMD EPYC)"}, {"method": "RPBE", "program": "our DFT code", "values": {"volume": 22.09, "a": 8.093}, "minus_measured": {"volume": 0.6, "a": 0.073}, "volume_above_measured_percent": 2.8, "vCPU_hours": 0.06, "longest_run": "Our DFT code, RPBE single point (12 atoms, 108 k-points, spin-polarised, light settings): 16 s on 4 vCPUs (Intel Xeon)"}, {"method": "PBEsol, at 300 K with vibrations, on the crystal relaxed again in that", "program": "Our DFT code; the learned potential PET-OMAD; the learned potential PET-MAD; the learned potential PET-OMat", "relaxed_again_from": "r²SCAN", "calculation": "quasi-harmonic phonons", "notes": ["Learned potentials only chose its wavevectors and screened its stability."], "values": {"volume": 21.23}, "details": {"volume": "and 20.87 without them"}, "minus_measured": {"volume": -0.26}, "vCPU_hours": 0.78, "longest_run": "Our DFT code, PBEsol single point (24 atoms, 60 k-points): 15 s on 16 vCPUs (Intel Xeon)"}], "GGAs with dispersion forces": [{"method": "BEEF-vdW", "program": "VASP 6.6.1", "values": {"volume": 21.21, "a": 7.985}, "minus_measured": {"volume": -0.28, "a": -0.035}, "volume_above_measured_percent": -1.3}, {"method": "optB86b-vdW", "program": "VASP 6.6.1", "values": {"volume": 21.01, "a": 7.96}, "minus_measured": {"volume": -0.48, "a": -0.06}, "volume_above_measured_percent": -2.2}, {"method": "optB88-vdW", "program": "VASP 6.6.1", "values": {"volume": 21.15, "a": 7.977}, "minus_measured": {"volume": -0.34, "a": -0.043}, "volume_above_measured_percent": -1.6}, {"method": "PBE+D3", "program": "our DFT code", "values": {"volume": 20.55, "a": 7.9}, "minus_measured": {"volume": -0.94, "a": -0.12}, "volume_above_measured_percent": -4.4, "vCPU_hours": 0.062, "longest_run": "Our DFT code, PBE+D3 single point (12 atoms, 216 k-points, spin-polarised, light settings): 10 s on 4 vCPUs (AMD EPYC)"}, {"method": "rev-vdW-DF2", "program": "VASP 6.6.1", "values": {"volume": 21.03, "a": 7.962}, "minus_measured": {"volume": -0.46, "a": -0.058}, "volume_above_measured_percent": -2.2}, {"method": "revPBE+D3", "program": "our DFT code", "values": {"volume": 20.21, "a": 7.857}, "minus_measured": {"volume": -1.28, "a": -0.163}, "volume_above_measured_percent": -6.0, "vCPU_hours": 0.062, "longest_run": "Our DFT code, revPBE+D3 single point (12 atoms, 256 k-points, spin-polarised, light settings): 14 s on 4 vCPUs (Intel Xeon)"}, {"method": "rVV10", "program": "VASP 6.6.1", "values": {"volume": 21.13, "a": 7.974}, "minus_measured": {"volume": -0.36, "a": -0.046}, "volume_above_measured_percent": -1.7}, {"method": "vdW-DF-cx", "program": "VASP 6.6.1", "values": {"volume": 20.97, "a": 7.954}, "minus_measured": {"volume": -0.52, "a": -0.066}, "volume_above_measured_percent": -2.4}, {"method": "vdW-DF2", "program": "VASP 6.6.1", "values": {"volume": 21.88, "a": 8.068}, "minus_measured": {"volume": 0.39, "a": 0.048}, "volume_above_measured_percent": 1.8}, {"method": "vdW-DF3-opt2", "program": "VASP 6.6.1", "values": {"volume": 20.91, "a": 7.947}, "minus_measured": {"volume": -0.58, "a": -0.073}, "volume_above_measured_percent": -2.7}], "meta-GGAs": [{"method": "LAK", "program": "VASP 6.6.1", "values": {"volume": 21.05, "a": 7.964}, "minus_measured": {"volume": -0.44, "a": -0.056}, "volume_above_measured_percent": -2.1}, {"method": "MS2", "program": "VASP 6.6.1", "values": {"volume": 21.09, "a": 7.969}, "minus_measured": {"volume": -0.4, "a": -0.051}, "volume_above_measured_percent": -1.9}, {"method": "OFR2", "program": "VASP 6.6.1", "values": {"volume": 20.88, "a": 7.942}, "minus_measured": {"volume": -0.61, "a": -0.078}, "volume_above_measured_percent": -2.9}, {"method": "revTPSS", "program": "VASP 6.6.1", "values": {"volume": 20.98, "a": 7.955}, "minus_measured": {"volume": -0.51, "a": -0.065}, "volume_above_measured_percent": -2.4}, {"method": "r²SCAN", "program": "our DFT code", "values": {"volume": 21.19, "a": 7.983}, "minus_measured": {"volume": -0.3, "a": -0.037}, "volume_above_measured_percent": -1.4, "vCPU_hours": 0.16, "longest_run": "Our DFT code, r²SCAN single point (6 atoms, 7×7×7 k-mesh, spin-polarised, light settings): 14 s on 4 vCPUs (Intel Xeon)"}, {"method": "r²SCAN", "program": "VASP 6.6.1", "values": {"volume": 21.07, "a": 7.967}, "minus_measured": {"volume": -0.42, "a": -0.053}, "volume_above_measured_percent": -2.0}, {"method": "r²SCAN", "program": "ABINIT 10.8.3", "values": {"volume": 21.15, "a": 7.977}, "minus_measured": {"volume": -0.34, "a": -0.043}, "volume_above_measured_percent": -1.6}, {"method": "r²SCAN+D3", "program": "our DFT code", "values": {"volume": 20.79, "a": 7.932}, "minus_measured": {"volume": -0.7, "a": -0.088}, "volume_above_measured_percent": -3.3, "vCPU_hours": 0.14, "longest_run": "Our DFT code, r²SCAN+D3 relaxation (6 atoms, 7×7×7 k-mesh, 4 steps): 8 s on 4 vCPUs (AMD EPYC)"}, {"method": "r²SCAN+D4", "program": "our DFT code", "values": {"volume": 21.0, "a": 7.958}, "minus_measured": {"volume": -0.49, "a": -0.062}, "volume_above_measured_percent": -2.3, "vCPU_hours": 0.15, "longest_run": "Our DFT code, r²SCAN+D4 relaxation (6 atoms, 7×7×7 k-mesh, 4 steps): 10 s on 4 vCPUs (AMD EPYC)"}, {"method": "r²SCAN+rVV10", "program": "our DFT code", "values": {"volume": 21.06, "a": 7.966}, "minus_measured": {"volume": -0.43, "a": -0.054}, "volume_above_measured_percent": -2.0, "vCPU_hours": 0.3, "longest_run": "Our DFT code, r²SCAN+rVV10 relaxation (6 atoms, 7×7×7 k-mesh, 4 steps): 24 s on 4 vCPUs (Intel Xeon)"}, {"method": "r²SCAN-L", "program": "VASP 6.6.1", "values": {"volume": 20.73, "a": 7.924}, "minus_measured": {"volume": -0.76, "a": -0.096}, "volume_above_measured_percent": -3.5}, {"method": "SCAN", "program": "VASP 6.6.1", "values": {"volume": 21.08, "a": 7.969}, "minus_measured": {"volume": -0.41, "a": -0.051}, "volume_above_measured_percent": -1.9}, {"method": "r²SCAN, at 300 K with vibrations", "program": "Our DFT code; the learned potential PET-OMAD; the learned potential PET-MAD; the learned potential PET-OMat", "structure_from": "r²SCAN", "calculation": "quasi-harmonic phonons", "notes": ["Learned potentials only chose its wavevectors and screened its stability."], "values": {"volume": 21.56}, "details": {"volume": "and 21.19 without them"}, "minus_measured": {"volume": 0.07}, "vCPU_hours": 1.5, "longest_run": "Our DFT code, r²SCAN single point (24 atoms, 72 k-points): 49 s on 16 vCPUs (Intel Xeon)"}], "hybrid functionals": [{"method": "B3LYP", "program": "our DFT code", "values": {"volume": 21.85, "a": 8.065}, "minus_measured": {"volume": 0.36, "a": 0.045}, "volume_above_measured_percent": 1.7, "vCPU_hours": 0.29, "longest_run": "Our DFT code, B3LYP relaxation (6 atoms, 5×5×5 k-mesh, 4 steps): 31 s on 16 vCPUs (AMD EPYC)"}, {"method": "HSE06", "program": "our DFT code", "values": {"volume": 21.47, "a": 8.017}, "minus_measured": {"volume": -0.02, "a": -0.003}, "volume_above_measured_percent": -0.1, "vCPU_hours": 0.28, "longest_run": "Our DFT code, HSE06 relaxation (6 atoms, 5×5×5 k-mesh, 4 steps): 29 s on 16 vCPUs (AMD EPYC)"}, {"method": "HSE06", "program": "VASP 6.6.1", "values": {"volume": 21.28, "a": 7.994}, "minus_measured": {"volume": -0.21, "a": -0.026}, "volume_above_measured_percent": -1.0}, {"method": "HSE06+D3", "program": "our DFT code", "values": {"volume": 20.28, "a": 7.866}, "minus_measured": {"volume": -1.21, "a": -0.154}, "volume_above_measured_percent": -5.6, "vCPU_hours": 0.38, "longest_run": "Our DFT code, r²SCAN+rVV10 relaxation (6 atoms, 7×7×7 k-mesh, 4 steps): 24 s on 4 vCPUs (Intel Xeon)"}, {"method": "HSEsol", "program": "our DFT code", "values": {"volume": 21.03, "a": 7.962}, "minus_measured": {"volume": -0.46, "a": -0.058}, "volume_above_measured_percent": -2.2, "vCPU_hours": 0.3, "longest_run": "Our DFT code, HSEsol relaxation (6 atoms, 5×5×5 k-mesh, 4 steps): 32 s on 16 vCPUs (Intel Xeon)"}, {"method": "PBE0", "program": "our DFT code", "values": {"volume": 21.38, "a": 8.006}, "minus_measured": {"volume": -0.11, "a": -0.014}, "volume_above_measured_percent": -0.5, "vCPU_hours": 0.26, "longest_run": "Our DFT code, PBE0 relaxation (6 atoms, 5×5×5 k-mesh, 4 steps): 22 s on 16 vCPUs (AMD EPYC)"}, {"method": "r²SCAN0", "program": "our DFT code", "values": {"volume": 21.31, "a": 7.997}, "minus_measured": {"volume": -0.18, "a": -0.023}, "volume_above_measured_percent": -0.9, "vCPU_hours": 0.3, "longest_run": "Our DFT code, r²SCAN0 relaxation (6 atoms, 5×5×5 k-mesh, 3 steps): 33 s on 16 vCPUs (AMD EPYC)"}, {"method": "r²SCANh", "program": "our DFT code", "values": {"volume": 21.26, "a": 7.99}, "minus_measured": {"volume": -0.23, "a": -0.03}, "volume_above_measured_percent": -1.1, "vCPU_hours": 0.25, "longest_run": "Our DFT code, r²SCANh relaxation (6 atoms, 5×5×5 k-mesh, 3 steps): 20 s on 16 vCPUs (AMD EPYC)"}]}, "without_a_value": [{"methods": ["AFQMC on the volume, on r²SCAN in our DFT code"], "why": "Our set-up doesn't run it: As it's set up here, AFQMC walks closed shells at one k-point, so it takes only an insulator without moments, and this crystal isn't one."}]}